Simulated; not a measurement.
{"formula": "BaMoO4", "space_group": "I4_1/a", "property": "permittivity and refractive index", "units": {}, "notes": ["A static permittivity can change greatly with temperature where a phonon is soft.", "The starting structure is a measured one from the Crystallography Open Database, with 12 atoms in the primitive cell.", "The ground states with a U are in PBE+U (U = 4.38 eV on Mo).", "A method without structure_from relaxed the crystal itself. Its time sums all of its runs on this crystal, with any search of magnetic orders. A method with structure_from starts from that ground state, whose runs its time leaves out, and so does one with relaxed_again_from, which then relaxes the crystal by its own method. Runs on elements and free atoms, which many crystals share, are mostly left out too. Machines differ, so like runs' times can differ severalfold. K-points are counted before symmetry."], "notes_on_several_methods": [{"methods": ["B3LYP", "HSE06", "HSE06+D3", "HSEsol", "PBE0", "r²SCAN0", "r²SCANh"], "note": "The force constants come from a coarser k-mesh than usual, and are corrected by the change that r²SCAN shows between the two."}], "measured": [{"quantity": "static permittivity", "value": 9.84, "conditions": "by dielectric measurement, on a dense polycrystal", "source": "Xiao et al., Journal of Materiomics, 2018"}], "calculated": {"the local density approximation": [{"method": "LDA", "program": "our DFT code", "structure_from": "LDA", "calculation": "the dielectric response", "values": {"static permittivity": 9.66}, "details": {"static permittivity": "a mean over directions, with 10.4 along a and 8.21 along c of the calculated I4_1/a cell"}, "minus_measured": {"static permittivity": -0.18}, "vCPU_hours": 0.4, "longest_run": "Our DFT code, LDA DFPT Γ-point phonons, permittivity and Born charges with their ground state (12 atoms, 4×4×4 k-mesh): 91 s on 16 vCPUs (Intel Xeon)"}], "GGAs": [{"method": "BLYP", "program": "our DFT code", "structure_from": "BLYP", "calculation": "the dielectric response", "values": {"static permittivity": 10.6}, "details": {"static permittivity": "a mean over directions, with 11.2 along a and 9.41 along c of the calculated I4_1/a cell"}, "minus_measured": {"static permittivity": 0.8}, "vCPU_hours": 0.23, "longest_run": "Our DFT code, BLYP DFPT Γ-point phonons, permittivity and Born charges with their ground state (12 atoms, 4×4×4 k-mesh): 51 s on 16 vCPUs (Intel Xeon)"}, {"method": "PBE", "program": "our DFT code", "structure_from": "PBE", "calculation": "the dielectric response", "values": {"static permittivity": 10.7}, "details": {"static permittivity": "a mean over directions, with 11.4 along a and 9.26 along c of the calculated I4_1/a cell"}, "minus_measured": {"static permittivity": 0.9}, "vCPU_hours": 0.28, "longest_run": "Our DFT code, PBE DFPT Γ-point phonons, permittivity and Born charges with their ground state (12 atoms, 4×4×4 k-mesh): 62 s on 16 vCPUs (Intel Xeon)"}, {"method": "PBEsol", "program": "our DFT code", "structure_from": "PBEsol", "calculation": "the dielectric response", "values": {"static permittivity": 10.1}, "details": {"static permittivity": "a mean over directions, with 10.9 along a and 8.64 along c of the calculated I4_1/a cell"}, "minus_measured": {"static permittivity": 0.3}, "vCPU_hours": 0.5, "longest_run": "Our DFT code, PBEsol DFPT Γ-point phonons, permittivity and Born charges with their ground state (12 atoms, 4×4×4 k-mesh): 1.9 min on 16 vCPUs (Intel Xeon)"}, {"method": "revPBE", "program": "our DFT code", "structure_from": "revPBE", "calculation": "the dielectric response", "values": {"static permittivity": 12.1}, "details": {"static permittivity": "a mean over directions, with 12.8 along a and 10.6 along c of the calculated I4_1/a cell"}, "minus_measured": {"static permittivity": 2.3}, "vCPU_hours": 0.73, "longest_run": "Our DFT code, revPBE DFPT Γ-point phonons, permittivity and Born charges with their ground state (12 atoms, 4×4×4 k-mesh): 2.7 min on 16 vCPUs (Intel Xeon)"}, {"method": "RPBE", "program": "our DFT code", "structure_from": "RPBE", "calculation": "the dielectric response", "values": {"static permittivity": 12.6}, "details": {"static permittivity": "a mean over directions, with 13.4 along a and 11.2 along c of the calculated I4_1/a cell"}, "minus_measured": {"static permittivity": 2.8}, "vCPU_hours": 0.2, "longest_run": "Our DFT code, RPBE DFPT Γ-point phonons, permittivity and Born charges with their ground state (12 atoms, 4×4×4 k-mesh): 45 s on 16 vCPUs (Intel Xeon)"}], "GGAs with dispersion forces": [{"method": "PBE+D3", "program": "our DFT code", "structure_from": "PBE+D3", "calculation": "the dielectric response", "values": {"static permittivity": 10.1}, "details": {"static permittivity": "a mean over directions, with 10.9 along a and 8.62 along c of the calculated I4_1/a cell"}, "minus_measured": {"static permittivity": 0.3}, "vCPU_hours": 0.19, "longest_run": "Our DFT code, PBE+D3 DFPT Γ-point phonons, permittivity and Born charges with their ground state (12 atoms, 4×4×4 k-mesh): 43 s on 16 vCPUs (Intel Xeon)"}, {"method": "revPBE+D3", "program": "our DFT code", "structure_from": "revPBE+D3", "calculation": "the dielectric response", "values": {"static permittivity": 10.3}, "details": {"static permittivity": "a mean over directions, with 11.1 along a and 8.8 along c of the calculated I4_1/a cell"}, "minus_measured": {"static permittivity": 0.5}, "vCPU_hours": 0.25, "longest_run": "Our DFT code, revPBE+D3 DFPT Γ-point phonons, permittivity and Born charges with their ground state (12 atoms, 4×4×4 k-mesh): 57 s on 16 vCPUs (Intel Xeon)"}], "meta-GGAs": [{"method": "r²SCAN", "program": "our DFT code", "structure_from": "r²SCAN", "calculation": "the dielectric response", "values": {"static permittivity": 9.43}, "details": {"static permittivity": "a mean over directions, with 10.2 along a and 7.97 along c of the calculated I4_1/a cell"}, "minus_measured": {"static permittivity": -0.41}, "vCPU_hours": 0.65, "longest_run": "Our DFT code, r²SCAN DFPT Γ-point phonons, permittivity and Born charges with their ground state (12 atoms, 4×4×4 k-mesh): 2.4 min on 16 vCPUs (Intel Xeon)"}, {"method": "r²SCAN", "program": "VASP 6.6.1", "structure_from": "r²SCAN", "calculation": "the dielectric response", "notes": ["VASP calculated the response to a field from finite fields, and the vibrations at Γ from displacements in r²SCAN, for the crystal as our DFT code relaxed it."], "values": {"static permittivity": 9.44}, "details": {"static permittivity": "a mean over directions, with 10.2 along a and 7.96 along c of the calculated I4_1/a cell"}, "minus_measured": {"static permittivity": -0.4}}, {"method": "r²SCAN+D3", "program": "our DFT code", "structure_from": "r²SCAN+D3", "calculation": "the dielectric response", "values": {"static permittivity": 9.29}, "details": {"static permittivity": "a mean over directions, with 10 along a and 7.8 along c of the calculated I4_1/a cell"}, "minus_measured": {"static permittivity": -0.55}, "vCPU_hours": 2.6, "longest_run": "Our DFT code, r²SCAN+D3 DFPT Γ-point phonons, permittivity and Born charges with their ground state (12 atoms, 4×4×4 k-mesh): 9.8 min on 16 vCPUs (Intel Xeon)"}, {"method": "r²SCAN+D4", "program": "our DFT code", "structure_from": "r²SCAN+D4", "calculation": "the dielectric response", "values": {"static permittivity": 9.32}, "details": {"static permittivity": "a mean over directions, with 10.1 along a and 7.84 along c of the calculated I4_1/a cell"}, "minus_measured": {"static permittivity": -0.52}, "vCPU_hours": 1.6, "longest_run": "Our DFT code, r²SCAN+D4 finite-difference Γ-point phonons with their ground state (12 atoms, 4×4×4 k-mesh): 4.2 min on 16 vCPUs (Intel Xeon)"}, {"method": "r²SCAN+rVV10", "program": "our DFT code", "structure_from": "r²SCAN+rVV10", "calculation": "the dielectric response", "values": {"static permittivity": 9.25}, "details": {"static permittivity": "a mean over directions, with 10 along a and 7.71 along c of the calculated I4_1/a cell"}, "minus_measured": {"static permittivity": -0.59}, "vCPU_hours": 3.6, "longest_run": "Our DFT code, r²SCAN+rVV10 finite-difference Γ-point phonons with their ground state (12 atoms, 4×4×4 k-mesh): 12 min on 16 vCPUs (Intel Xeon)"}], "functionals with a Hubbard U": [{"method": "PBE+U", "program": "our DFT code", "structure_from": "PBE+U", "calculation": "the dielectric response", "values": {"static permittivity": 10.7}, "details": {"static permittivity": "a mean over directions, with 11.5 along a and 9.32 along c of the calculated I4_1/a cell"}, "minus_measured": {"static permittivity": 0.9}, "vCPU_hours": 0.21, "longest_run": "Our DFT code, PBE+U DFPT Γ-point phonons, permittivity and Born charges with their ground state (12 atoms, 4×4×4 k-mesh): 48 s on 16 vCPUs (AMD EPYC)"}], "hybrid functionals": [{"method": "B3LYP", "program": "our DFT code", "structure_from": "B3LYP", "calculation": "the dielectric response", "values": {"static permittivity": 9.73}, "details": {"static permittivity": "a mean over directions, with 10.3 along a and 8.55 along c of the calculated I4_1/a cell"}, "minus_measured": {"static permittivity": -0.11}, "vCPU_hours": 5.2, "longest_run": "Our DFT code, B3LYP DFPT Γ-point phonons with their ground state (12 atoms, 16 k-points): 9.7 min on 16 vCPUs (Intel Xeon)"}, {"method": "HSE06", "program": "our DFT code", "structure_from": "HSE06", "calculation": "the dielectric response", "values": {"static permittivity": 9.88}, "details": {"static permittivity": "a mean over directions, with 10.6 along a and 8.51 along c of the calculated I4_1/a cell"}, "minus_measured": {"static permittivity": 0.04}, "vCPU_hours": 5.6, "longest_run": "Our DFT code, HSE06 DFPT Γ-point phonons with their ground state (12 atoms, 3×3×3 k-mesh): 14 min on 16 vCPUs (Intel Xeon)"}, {"method": "HSE06+D3", "program": "our DFT code", "structure_from": "HSE06+D3", "calculation": "the dielectric response", "values": {"static permittivity": 9.3}, "details": {"static permittivity": "a mean over directions, with 10 along a and 7.88 along c of the calculated I4_1/a cell"}, "minus_measured": {"static permittivity": -0.54}, "vCPU_hours": 3.5, "longest_run": "Our DFT code, r²SCAN DFPT Γ-point phonons with their ground state (12 atoms, 4×4×4 k-mesh): 5.0 min on 16 vCPUs (Intel Xeon)"}, {"method": "HSEsol", "program": "our DFT code", "structure_from": "HSEsol", "calculation": "the dielectric response", "values": {"static permittivity": 9.39}, "details": {"static permittivity": "a mean over directions, with 10.1 along a and 8 along c of the calculated I4_1/a cell"}, "minus_measured": {"static permittivity": -0.45}, "vCPU_hours": 2.3, "longest_run": "Our DFT code, HSEsol DFPT Γ-point phonons with their ground state (12 atoms, 3×3×3 k-mesh): 4.9 min on 16 vCPUs (Intel Xeon)"}, {"method": "PBE0", "program": "our DFT code", "structure_from": "PBE0", "calculation": "the dielectric response", "values": {"static permittivity": 9.76}, "details": {"static permittivity": "a mean over directions, with 10.4 along a and 8.4 along c of the calculated I4_1/a cell"}, "minus_measured": {"static permittivity": -0.08}, "vCPU_hours": 4.2, "longest_run": "Our DFT code, r²SCAN DFPT Γ-point phonons with their ground state (12 atoms, 4×4×4 k-mesh): 4.9 min on 16 vCPUs (Intel Xeon)"}, {"method": "r²SCAN0", "program": "our DFT code", "structure_from": "r²SCAN0", "calculation": "the dielectric response", "values": {"static permittivity": 8.98}, "details": {"static permittivity": "a mean over directions, with 9.67 along a and 7.61 along c of the calculated I4_1/a cell"}, "minus_measured": {"static permittivity": -0.86}, "vCPU_hours": 4.6, "longest_run": "Our DFT code, r²SCAN0 DFPT Γ-point phonons with their ground state (12 atoms, 3×3×3 k-mesh): 6.0 min on 16 vCPUs (Intel Xeon)"}, {"method": "r²SCANh", "program": "our DFT code", "structure_from": "r²SCANh", "calculation": "the dielectric response", "values": {"static permittivity": 9.22}, "details": {"static permittivity": "a mean over directions, with 9.93 along a and 7.8 along c of the calculated I4_1/a cell"}, "minus_measured": {"static permittivity": -0.62}, "vCPU_hours": 8.4, "longest_run": "Our DFT code, r²SCANh DFPT Γ-point phonons with their ground state (12 atoms, 3×3×3 k-mesh): 18 min on 16 vCPUs (Intel Xeon)"}]}}